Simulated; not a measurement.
{"formula": "GaS", "space_group": "P6_3/mmc", "property": "cell", "units": {"volume": "Å³ per atom", "a": "Å", "c": "Å"}, "notes": ["The measured volume is a single paper's, mostly at room temperature, and other papers' can differ from it by 1 or 2%.", "A calculated cell leaves out zero-point and thermal expansion, unless its method names them.", "The starting structure is a measured one from the Crystallography Open Database, with 8 atoms in the primitive cell.", "A method without structure_from relaxed the crystal itself. Its time sums all of its runs on this crystal, with any search of magnetic orders. A method with structure_from starts from that ground state, whose runs its time leaves out, and so does one with relaxed_again_from, which then relaxes the crystal by its own method. Runs on elements and free atoms, which many crystals share, are mostly left out too. Machines differ, so like runs' times can differ severalfold. K-points are counted before symmetry."], "caution": "Some of these results are doubtful; see the notes after them.", "measured": [{"quantity": "volume", "value": 21.57, "conditions": "at an unlisted temperature", "source": "Wyckoff, Crystal Structures, volume 1, 1963; COD 9008966"}, {"quantity": "a", "value": 3.585, "conditions": "at an unlisted temperature", "source": "Wyckoff, Crystal Structures, volume 1, 1963; COD 9008966"}, {"quantity": "c", "value": 15.5, "conditions": "at an unlisted temperature", "source": "Wyckoff, Crystal Structures, volume 1, 1963; COD 9008966"}], "calculated": {"learned potentials": [{"method": "MACE-MPA-0 (a learned potential that was trained on PBE), at its own relaxed structure and not DFT's", "program": "UPET 0.3.1; MACE 0.3.16; ASE 3.30", "calculation": "a look by learned potentials", "notes": ["If its parts are held together only weakly, the volume can be far off, since the energy then changes little with the gaps between them and no potential has dispersion."], "values": {"volume": 24.0}, "minus_measured": {"volume": 2.43}, "vCPU_hours": 0.46, "longest_run": "The learned potentials MACE-MPA-0, PET-MAD, PET-OMat and PET-OMATPES, relaxation in each (32 atoms): 1.9 min on 4 vCPUs (AMD EPYC)", "time_is_shared_with": ["PET-MAD", "PET-OMATPES"]}, {"method": "PET-MAD (a learned potential that was trained on r²SCAN), at its own relaxed structure and not DFT's", "program": "UPET 0.3.1; MACE 0.3.16; ASE 3.30", "calculation": "a look by learned potentials", "notes": ["If its parts are held together only weakly, the volume can be far off, since the energy then changes little with the gaps between them and no potential has dispersion."], "values": {"volume": 22.18}, "minus_measured": {"volume": 0.61}, "vCPU_hours": 0.46, "longest_run": "The learned potentials MACE-MPA-0, PET-MAD, PET-OMat and PET-OMATPES, relaxation in each (32 atoms): 1.9 min on 4 vCPUs (AMD EPYC)", "time_is_shared_with": ["PET-OMATPES", "MACE-MPA-0"]}, {"method": "PET-OMATPES (a learned potential that was trained on r²SCAN), at its own relaxed structure and not DFT's", "program": "UPET 0.3.1; MACE 0.3.16; ASE 3.30", "calculation": "a look by learned potentials", "notes": ["If its parts are held together only weakly, the volume can be far off, since the energy then changes little with the gaps between them and no potential has dispersion."], "values": {"volume": 22.04}, "minus_measured": {"volume": 0.47}, "vCPU_hours": 0.46, "longest_run": "The learned potentials MACE-MPA-0, PET-MAD, PET-OMat and PET-OMATPES, relaxation in each (32 atoms): 1.9 min on 4 vCPUs (AMD EPYC)", "time_is_shared_with": ["PET-MAD", "MACE-MPA-0"]}], "the local density approximation": [{"method": "LDA", "program": "our DFT code", "values": {"volume": 20.63, "a": 3.536, "c": 15.238}, "minus_measured": {"volume": -0.94, "a": -0.049, "c": -0.262}, "volume_above_measured_percent": -4.3, "vCPU_hours": 0.051, "longest_run": "Our DFT code, LDA relaxation (8 atoms, 363 k-points, 4 steps): 17 s on 4 vCPUs (Intel Xeon)"}], "GGAs": [{"method": "AM05", "program": "VASP 6.6.1", "caution": "Some of these results are doubtful; see the notes after them.", "values": {"volume": 30.17, "a": 3.579, "c": 21.761}, "minus_measured": {"volume": 8.6, "a": -0.006, "c": 6.261}, "volume_above_measured_percent": 39.9}, {"method": "BLYP", "program": "our DFT code", "caution": "Some of these results are doubtful; see the notes after them.", "values": {"volume": 37.89}, "minus_measured": {"volume": 16.32}, "volume_above_measured_percent": 75.7, "vCPU_hours": 0.13, "longest_run": "Our DFT code, BLYP relaxation, unconverged (8 atoms, 98 k-points, 30 steps): 81 s on 4 vCPUs (Intel Xeon)"}, {"method": "PBE", "program": "VASP 6.6.1", "values": {"volume": 25.13, "a": 3.631, "c": 17.609}, "minus_measured": {"volume": 3.56, "a": 0.046, "c": 2.109}, "volume_above_measured_percent": 16.5}, {"method": "PBE", "program": "our DFT code", "values": {"volume": 25.36, "a": 3.63, "c": 17.78}, "minus_measured": {"volume": 3.79, "a": 0.045, "c": 2.28}, "volume_above_measured_percent": 17.6, "vCPU_hours": 0.071, "longest_run": "Our DFT code, PBE relaxation (8 atoms, 98 k-points, 13 steps): 31 s on 4 vCPUs (Intel Xeon)"}, {"method": "PBEsol", "program": "our DFT code", "values": {"volume": 22.09, "a": 3.568, "c": 16.029}, "minus_measured": {"volume": 0.52, "a": -0.017, "c": 0.529}, "volume_above_measured_percent": 2.5, "vCPU_hours": 0.061, "longest_run": "Our DFT code, PBEsol relaxation (8 atoms, 98 k-points, 8 steps): 19 s on 4 vCPUs (Intel Xeon)"}, {"method": "PBEsol", "program": "VASP 6.6.1", "values": {"volume": 22.11, "a": 3.57, "c": 16.029}, "minus_measured": {"volume": 0.54, "a": -0.015, "c": 0.529}, "volume_above_measured_percent": 2.5}, {"method": "revPBE", "program": "our DFT code", "caution": "Some of these results are doubtful; see the notes after them.", "values": {"volume": 30.02, "a": 3.663, "c": 20.67}, "minus_measured": {"volume": 8.45, "a": 0.078, "c": 5.17}, "volume_above_measured_percent": 39.2, "vCPU_hours": 0.092, "longest_run": "Our DFT code, revPBE relaxation (8 atoms, 98 k-points, 19 steps): 45 s on 4 vCPUs (Intel Xeon)"}, {"method": "RPBE", "program": "our DFT code", "caution": "Some of these results are doubtful; see the notes after them.", "values": {"volume": 28.15, "a": 3.676, "c": 19.245}, "minus_measured": {"volume": 6.58, "a": 0.091, "c": 3.745}, "volume_above_measured_percent": 30.5, "vCPU_hours": 0.1, "longest_run": "Our DFT code, RPBE relaxation (8 atoms, 98 k-points, 15 steps): 49 s on 4 vCPUs (Intel Xeon)"}], "GGAs with dispersion forces": [{"method": "BEEF-vdW", "program": "VASP 6.6.1", "values": {"volume": 23.84, "a": 3.658, "c": 16.465}, "minus_measured": {"volume": 2.27, "a": 0.073, "c": 0.965}, "volume_above_measured_percent": 10.6}, {"method": "optB86b-vdW", "program": "VASP 6.6.1", "values": {"volume": 21.88, "a": 3.603, "c": 15.567}, "minus_measured": {"volume": 0.31, "a": 0.018, "c": 0.067}, "volume_above_measured_percent": 1.5}, {"method": "optB88-vdW", "program": "VASP 6.6.1", "values": {"volume": 22.26, "a": 3.63, "c": 15.608}, "minus_measured": {"volume": 0.69, "a": 0.045, "c": 0.108}, "volume_above_measured_percent": 3.2}, {"method": "PBE+D3", "program": "our DFT code", "values": {"volume": 21.55, "a": 3.59, "c": 15.446}, "minus_measured": {"volume": -0.02, "a": 0.005, "c": -0.054}, "volume_above_measured_percent": -0.1, "vCPU_hours": 0.051, "longest_run": "Our DFT code, PBE+D3 relaxation (8 atoms, 98 k-points, 10 steps): 20 s on 4 vCPUs (Intel Xeon)"}, {"method": "rev-vdW-DF2", "program": "VASP 6.6.1", "values": {"volume": 21.99, "a": 3.611, "c": 15.579}, "minus_measured": {"volume": 0.42, "a": 0.026, "c": 0.079}, "volume_above_measured_percent": 2.0}, {"method": "revPBE+D3", "program": "our DFT code", "values": {"volume": 20.96, "a": 3.578, "c": 15.124}, "minus_measured": {"volume": -0.61, "a": -0.007, "c": -0.376}, "volume_above_measured_percent": -2.8, "vCPU_hours": 0.051, "longest_run": "Our DFT code, revPBE+D3 relaxation (8 atoms, 98 k-points, 10 steps): 21 s on 4 vCPUs (Intel Xeon)"}, {"method": "rVV10", "program": "VASP 6.6.1", "values": {"volume": 22.44, "a": 3.654, "c": 15.527}, "minus_measured": {"volume": 0.87, "a": 0.069, "c": 0.027}, "volume_above_measured_percent": 4.1}, {"method": "vdW-DF-cx", "program": "VASP 6.6.1", "values": {"volume": 21.6, "a": 3.583, "c": 15.537}, "minus_measured": {"volume": 0.03, "a": -0.002, "c": 0.037}, "volume_above_measured_percent": 0.1}, {"method": "vdW-DF2", "program": "VASP 6.6.1", "values": {"volume": 24.39, "a": 3.75, "c": 16.019}, "minus_measured": {"volume": 2.82, "a": 0.165, "c": 0.519}, "volume_above_measured_percent": 13.1}, {"method": "vdW-DF3-opt2", "program": "VASP 6.6.1", "values": {"volume": 21.76, "a": 3.604, "c": 15.479}, "minus_measured": {"volume": 0.19, "a": 0.019, "c": -0.021}, "volume_above_measured_percent": 0.9}], "meta-GGAs": [{"method": "LAK", "program": "VASP 6.6.1", "values": {"volume": 22.93, "a": 3.658, "c": 15.829}, "minus_measured": {"volume": 1.36, "a": 0.073, "c": 0.329}, "volume_above_measured_percent": 6.3}, {"method": "MS2", "program": "VASP 6.6.1", "values": {"volume": 23.2, "a": 3.581, "c": 16.712}, "minus_measured": {"volume": 1.63, "a": -0.004, "c": 1.212}, "volume_above_measured_percent": 7.6}, {"method": "OFR2", "program": "VASP 6.6.1", "values": {"volume": 21.98, "a": 3.574, "c": 15.896}, "minus_measured": {"volume": 0.41, "a": -0.011, "c": 0.396}, "volume_above_measured_percent": 1.9}, {"method": "revTPSS", "program": "VASP 6.6.1", "caution": "Some of these results are doubtful; see the notes after them.", "values": {"volume": 26.7, "a": 3.586, "c": 19.18}, "minus_measured": {"volume": 5.13, "a": 0.001, "c": 3.68}, "volume_above_measured_percent": 23.8}, {"method": "r²SCAN", "program": "our DFT code", "values": {"volume": 22.56, "a": 3.594, "c": 16.127}, "minus_measured": {"volume": 0.99, "a": 0.009, "c": 0.627}, "volume_above_measured_percent": 4.6, "vCPU_hours": 0.061, "longest_run": "Our DFT code, r²SCAN relaxation (8 atoms, 98 k-points, 9 steps): 21 s on 4 vCPUs (Intel Xeon)"}, {"method": "r²SCAN", "program": "VASP 6.6.1", "values": {"volume": 22.65, "a": 3.595, "c": 16.193}, "minus_measured": {"volume": 1.08, "a": 0.01, "c": 0.693}, "volume_above_measured_percent": 5.1}, {"method": "r²SCAN", "program": "ABINIT 10.8.3", "values": {"volume": 22.48, "a": 3.595, "c": 16.071}, "minus_measured": {"volume": 0.91, "a": 0.01, "c": 0.571}, "volume_above_measured_percent": 4.3}, {"method": "r²SCAN+D3", "program": "our DFT code", "values": {"volume": 21.56, "a": 3.578, "c": 15.553}, "minus_measured": {"volume": -0.01, "a": -0.007, "c": 0.053}, "volume_above_measured_percent": 0.0, "vCPU_hours": 0.06, "longest_run": "Our DFT code, r²SCAN+D3 relaxation (8 atoms, 98 k-points, 8 steps): 18 s on 4 vCPUs (Intel Xeon)"}, {"method": "r²SCAN+D4", "program": "our DFT code", "values": {"volume": 21.63, "a": 3.58, "c": 15.59}, "minus_measured": {"volume": 0.06, "a": -0.005, "c": 0.09}, "volume_above_measured_percent": 0.3, "vCPU_hours": 0.059, "longest_run": "Our DFT code, r²SCAN+D4 relaxation (8 atoms, 98 k-points, 8 steps): 18 s on 4 vCPUs (Intel Xeon)"}, {"method": "r²SCAN+rVV10", "program": "our DFT code", "values": {"volume": 21.59, "a": 3.579, "c": 15.565}, "minus_measured": {"volume": 0.02, "a": -0.006, "c": 0.065}, "volume_above_measured_percent": 0.1, "vCPU_hours": 0.19, "longest_run": "Our DFT code, r²SCAN+rVV10 relaxation (8 atoms, 98 k-points, 8 steps): 32 s on 4 vCPUs (Intel Xeon)"}, {"method": "r²SCAN-L", "program": "VASP 6.6.1", "values": {"volume": 22.95, "a": 3.606, "c": 16.305}, "minus_measured": {"volume": 1.38, "a": 0.021, "c": 0.805}, "volume_above_measured_percent": 6.4}, {"method": "SCAN", "program": "VASP 6.6.1", "values": {"volume": 22.33, "a": 3.591, "c": 15.999}, "minus_measured": {"volume": 0.76, "a": 0.006, "c": 0.499}, "volume_above_measured_percent": 3.6}], "hybrid functionals": [{"method": "B3LYP", "program": "our DFT code", "caution": "Some of these results are doubtful; see the notes after them.", "values": {"volume": 32.66, "a": 3.673, "c": 22.362}, "minus_measured": {"volume": 11.09, "a": 0.088, "c": 6.862}, "volume_above_measured_percent": 51.4, "vCPU_hours": 1.8, "longest_run": "Our DFT code, B3LYP relaxation (8 atoms, 54 k-points, 22 steps): 5.2 min on 16 vCPUs (Intel Xeon)"}, {"method": "HSE06", "program": "our DFT code", "values": {"volume": 24.24, "a": 3.599, "c": 17.284}, "minus_measured": {"volume": 2.67, "a": 0.014, "c": 1.784}, "volume_above_measured_percent": 12.4, "vCPU_hours": 1.4, "longest_run": "Our DFT code, HSE06 relaxation (8 atoms, 54 k-points, 8 steps): 2.5 min on 16 vCPUs (Intel Xeon)"}, {"method": "HSE06", "program": "VASP 6.6.1", "values": {"volume": 23.97, "a": 3.601, "c": 17.076}, "minus_measured": {"volume": 2.4, "a": 0.016, "c": 1.576}, "volume_above_measured_percent": 11.2}, {"method": "HSE06+D3", "program": "our DFT code", "values": {"volume": 20.88, "a": 3.558, "c": 15.236}, "minus_measured": {"volume": -0.69, "a": -0.027, "c": -0.264}, "volume_above_measured_percent": -3.2, "vCPU_hours": 0.76, "longest_run": "Our DFT code, HSE06+D3 relaxation (8 atoms, 54 k-points, 7 steps): 79 s on 16 vCPUs (Intel Xeon)"}, {"method": "HSEsol", "program": "our DFT code", "values": {"volume": 22.11, "a": 3.561, "c": 16.101}, "minus_measured": {"volume": 0.54, "a": -0.024, "c": 0.601}, "volume_above_measured_percent": 2.5, "vCPU_hours": 1.1, "longest_run": "Our DFT code, HSEsol single point with band energies (8 atoms, 98 k-points, bands at 2 k-points): 3.0 min on 16 vCPUs (Intel Xeon)"}, {"method": "PBE0", "program": "our DFT code", "values": {"volume": 24.25, "a": 3.596, "c": 17.323}, "minus_measured": {"volume": 2.68, "a": 0.011, "c": 1.823}, "volume_above_measured_percent": 12.5, "vCPU_hours": 1.1, "longest_run": "Our DFT code, PBE0 single point with band energies (8 atoms, 98 k-points, bands at 3 k-points): 1.8 min on 16 vCPUs (Intel Xeon)"}, {"method": "r²SCAN0", "program": "our DFT code", "values": {"volume": 22.4, "a": 3.582, "c": 16.121}, "minus_measured": {"volume": 0.83, "a": -0.003, "c": 0.621}, "volume_above_measured_percent": 3.8, "vCPU_hours": 0.6, "longest_run": "Our DFT code, r²SCAN0 relaxation (8 atoms, 54 k-points, 5 steps): 86 s on 16 vCPUs (Intel Xeon)"}, {"method": "r²SCANh", "program": "our DFT code", "values": {"volume": 22.48, "a": 3.589, "c": 16.121}, "minus_measured": {"volume": 0.91, "a": 0.004, "c": 0.621}, "volume_above_measured_percent": 4.2, "vCPU_hours": 0.55, "longest_run": "Our DFT code, r²SCANh relaxation (8 atoms, 54 k-points, 4 steps): 55 s on 16 vCPUs (Intel Xeon)"}]}, "notes_on_the_results": {"notes_on_several_methods": [{"methods": ["AM05", "BLYP", "revPBE", "RPBE", "revTPSS", "B3LYP"], "note": "Its relaxation moved far from the starting structure, so its bonding may differ from the real crystal's."}, {"methods": ["AM05", "BLYP", "revPBE", "RPBE", "revTPSS", "B3LYP"], "note": "Its layers, chains or molecules are all but unbound in this functional, so its volume probably depends on where the relaxation stopped."}]}}